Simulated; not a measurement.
{"formula": "PbCuAsS3", "space_group": "Pmn2_1", "property": "cell", "units": {"volume": "Å³ per atom", "a": "Å", "b": "Å", "c": "Å"}, "notes": ["The measured volume is a single paper's, mostly at room temperature, and other papers' can differ from it by 1 or 2%.", "A calculated cell leaves out zero-point and thermal expansion, unless its method names them.", "The starting structure is a measured one from the Crystallography Open Database, with 24 atoms in the primitive cell.", "A method without structure_from relaxed the crystal itself. Its time sums all of its runs on this crystal, with any search of magnetic orders. A method with structure_from starts from that ground state, whose runs its time leaves out, and so does one with relaxed_again_from, which then relaxes the crystal by its own method. Runs on elements and free atoms, which many crystals share, are mostly left out too. Machines differ, so like runs' times can differ severalfold. K-points are counted before symmetry."], "measured": [{"quantity": "volume", "value": 22.44, "conditions": "at an unlisted temperature", "source": "Edenharter et al., Zeitschrift für Kristallographie 131, 397, 1970; COD 9008199"}, {"quantity": "a", "value": 7.634, "conditions": "at an unlisted temperature", "source": "Edenharter et al., Zeitschrift für Kristallographie 131, 397, 1970; COD 9008199"}, {"quantity": "b", "value": 8.076, "conditions": "at an unlisted temperature", "source": "Edenharter et al., Zeitschrift für Kristallographie 131, 397, 1970; COD 9008199"}, {"quantity": "c", "value": 8.737, "conditions": "at an unlisted temperature", "source": "Edenharter et al., Zeitschrift für Kristallographie 131, 397, 1970; COD 9008199"}], "calculated": {"the local density approximation": [{"method": "LDA", "program": "our DFT code", "values": {"volume": 21.05, "a": 7.508, "b": 7.869, "c": 8.55}, "minus_measured": {"volume": -1.39, "a": -0.126, "b": -0.207, "c": -0.187}, "volume_above_measured_percent": -6.2, "vCPU_hours": 0.97, "longest_run": "Our DFT code, LDA relaxation (24 atoms, 36 k-points, 8 steps): 1.8 min on 16 vCPUs (AMD EPYC)"}], "GGAs": [{"method": "AM05", "program": "VASP 6.6.1", "values": {"volume": 22.47, "a": 7.593, "b": 8.035, "c": 8.839}, "minus_measured": {"volume": 0.03, "a": -0.041, "b": -0.041, "c": 0.102}, "volume_above_measured_percent": 0.1}, {"method": "BLYP", "program": "our DFT code", "values": {"volume": 26.95, "a": 7.836, "b": 8.655, "c": 9.537}, "minus_measured": {"volume": 4.51, "a": 0.202, "b": 0.579, "c": 0.8}, "volume_above_measured_percent": 20.1, "vCPU_hours": 0.97, "longest_run": "Our DFT code, BLYP relaxation (24 atoms, 36 k-points, 9 steps): 91 s on 16 vCPUs (AMD EPYC)"}, {"method": "PBE", "program": "VASP 6.6.1", "values": {"volume": 23.9, "a": 7.701, "b": 8.214, "c": 9.066}, "minus_measured": {"volume": 1.46, "a": 0.067, "b": 0.138, "c": 0.329}, "volume_above_measured_percent": 6.5}, {"method": "PBE", "program": "our DFT code", "values": {"volume": 23.89, "a": 7.693, "b": 8.211, "c": 9.075}, "minus_measured": {"volume": 1.45, "a": 0.059, "b": 0.135, "c": 0.338}, "volume_above_measured_percent": 6.4, "vCPU_hours": 0.84, "longest_run": "Our DFT code, PBE single point with band energies (24 atoms, 54 k-points, bands at 12 k-points): 1.7 min on 4 vCPUs (Intel Xeon)"}, {"method": "PBEsol", "program": "our DFT code", "values": {"volume": 21.89, "a": 7.582, "b": 7.967, "c": 8.699}, "minus_measured": {"volume": -0.55, "a": -0.052, "b": -0.109, "c": -0.038}, "volume_above_measured_percent": -2.4, "vCPU_hours": 0.97, "longest_run": "Our DFT code, PBEsol single point with band energies (24 atoms, 54 k-points, bands at 70 k-points): 88 s on 16 vCPUs (Intel Xeon)"}, {"method": "PBEsol", "program": "VASP 6.6.1", "values": {"volume": 21.91, "a": 7.584, "b": 7.969, "c": 8.699}, "minus_measured": {"volume": -0.53, "a": -0.05, "b": -0.107, "c": -0.038}, "volume_above_measured_percent": -2.4}, {"method": "revPBE", "program": "our DFT code", "values": {"volume": 25.23, "a": 7.743, "b": 8.389, "c": 9.32}, "minus_measured": {"volume": 2.79, "a": 0.109, "b": 0.313, "c": 0.583}, "volume_above_measured_percent": 12.4, "vCPU_hours": 1.1, "longest_run": "Our DFT code, revPBE relaxation (24 atoms, 36 k-points, 10 steps): 2.2 min on 16 vCPUs (AMD EPYC)"}, {"method": "RPBE", "program": "our DFT code", "values": {"volume": 25.75, "a": 7.764, "b": 8.475, "c": 9.39}, "minus_measured": {"volume": 3.31, "a": 0.13, "b": 0.399, "c": 0.653}, "volume_above_measured_percent": 14.7, "vCPU_hours": 0.73, "longest_run": "Our DFT code, RPBE relaxation (24 atoms, 36 k-points, 10 steps): 79 s on 16 vCPUs (AMD EPYC)"}], "GGAs with dispersion forces": [{"method": "BEEF-vdW", "program": "VASP 6.6.1", "values": {"volume": 24.45, "a": 7.764, "b": 8.311, "c": 9.092}, "minus_measured": {"volume": 2.01, "a": 0.13, "b": 0.235, "c": 0.355}, "volume_above_measured_percent": 8.9}, {"method": "optB86b-vdW", "program": "VASP 6.6.1", "values": {"volume": 22.42, "a": 7.665, "b": 8.061, "c": 8.708}, "minus_measured": {"volume": -0.02, "a": 0.031, "b": -0.015, "c": -0.029}, "volume_above_measured_percent": -0.1}, {"method": "optB88-vdW", "program": "VASP 6.6.1", "values": {"volume": 23.14, "a": 7.706, "b": 8.147, "c": 8.844}, "minus_measured": {"volume": 0.7, "a": 0.072, "b": 0.071, "c": 0.107}, "volume_above_measured_percent": 3.1}, {"method": "PBE+D3", "program": "our DFT code", "values": {"volume": 21.95, "a": 7.625, "b": 7.999, "c": 8.636}, "minus_measured": {"volume": -0.49, "a": -0.009, "b": -0.077, "c": -0.101}, "volume_above_measured_percent": -2.2, "vCPU_hours": 0.76, "longest_run": "Our DFT code, PBE+D3 single point with band energies (24 atoms, 54 k-points, bands at 4 k-points): 73 s on 4 vCPUs (Intel Xeon)"}, {"method": "rev-vdW-DF2", "program": "VASP 6.6.1", "values": {"volume": 22.62, "a": 7.674, "b": 8.082, "c": 8.754}, "minus_measured": {"volume": 0.18, "a": 0.04, "b": 0.006, "c": 0.017}, "volume_above_measured_percent": 0.8}, {"method": "revPBE+D3", "program": "our DFT code", "values": {"volume": 21.27, "a": 7.587, "b": 7.933, "c": 8.481}, "minus_measured": {"volume": -1.17, "a": -0.047, "b": -0.143, "c": -0.256}, "volume_above_measured_percent": -5.2, "vCPU_hours": 0.71, "longest_run": "Our DFT code, revPBE+D3 single point (24 atoms, 3×3×3 k-mesh, spin-polarised): 1.8 min on 4 vCPUs (Intel Xeon)"}, {"method": "rVV10", "program": "VASP 6.6.1", "values": {"volume": 23.51, "a": 7.77, "b": 8.186, "c": 8.87}, "minus_measured": {"volume": 1.07, "a": 0.136, "b": 0.11, "c": 0.133}, "volume_above_measured_percent": 4.7}, {"method": "vdW-DF-cx", "program": "VASP 6.6.1", "values": {"volume": 21.89, "a": 7.626, "b": 7.993, "c": 8.618}, "minus_measured": {"volume": -0.55, "a": -0.008, "b": -0.083, "c": -0.119}, "volume_above_measured_percent": -2.5}, {"method": "vdW-DF2", "program": "VASP 6.6.1", "values": {"volume": 26.34, "a": 7.948, "b": 8.55, "c": 9.301}, "minus_measured": {"volume": 3.9, "a": 0.314, "b": 0.474, "c": 0.564}, "volume_above_measured_percent": 17.3}, {"method": "vdW-DF3-opt2", "program": "VASP 6.6.1", "values": {"volume": 22.41, "a": 7.657, "b": 8.055, "c": 8.721}, "minus_measured": {"volume": -0.03, "a": 0.023, "b": -0.021, "c": -0.016}, "volume_above_measured_percent": -0.1}], "meta-GGAs": [{"method": "LAK", "program": "VASP 6.6.1", "values": {"volume": 24.96, "a": 7.743, "b": 8.4, "c": 9.211}, "minus_measured": {"volume": 2.52, "a": 0.109, "b": 0.324, "c": 0.474}, "volume_above_measured_percent": 11.2}, {"method": "MS2", "program": "VASP 6.6.1", "values": {"volume": 22.43, "a": 7.615, "b": 8.063, "c": 8.765}, "minus_measured": {"volume": -0.01, "a": -0.019, "b": -0.013, "c": 0.028}, "volume_above_measured_percent": -0.1}, {"method": "OFR2", "program": "VASP 6.6.1", "values": {"volume": 22.29, "a": 7.578, "b": 8.04, "c": 8.782}, "minus_measured": {"volume": -0.15, "a": -0.056, "b": -0.036, "c": 0.045}, "volume_above_measured_percent": -0.7}, {"method": "revTPSS", "program": "VASP 6.6.1", "values": {"volume": 22.18, "a": 7.693, "b": 8.025, "c": 8.625}, "minus_measured": {"volume": -0.26, "a": 0.059, "b": -0.051, "c": -0.112}, "volume_above_measured_percent": -1.2}, {"method": "r²SCAN", "program": "our DFT code", "values": {"volume": 23.15, "a": 7.615, "b": 8.148, "c": 8.954}, "minus_measured": {"volume": 0.71, "a": -0.019, "b": 0.072, "c": 0.217}, "volume_above_measured_percent": 3.1, "vCPU_hours": 0.7, "longest_run": "Our DFT code, r²SCAN single point (24 atoms, 3×3×3 k-mesh, spin-polarised): 92 s on 4 vCPUs (AMD EPYC)"}, {"method": "r²SCAN", "program": "VASP 6.6.1", "values": {"volume": 23.18, "a": 7.626, "b": 8.162, "c": 8.94}, "minus_measured": {"volume": 0.74, "a": -0.008, "b": 0.086, "c": 0.203}, "volume_above_measured_percent": 3.3}, {"method": "r²SCAN", "program": "ABINIT 10.8.3", "values": {"volume": 23.23, "a": 7.64, "b": 8.171, "c": 8.93}, "minus_measured": {"volume": 0.79, "a": 0.006, "b": 0.095, "c": 0.193}, "volume_above_measured_percent": 3.5}, {"method": "r²SCAN+D3", "program": "our DFT code", "values": {"volume": 22.33, "a": 7.59, "b": 8.051, "c": 8.77}, "minus_measured": {"volume": -0.11, "a": -0.044, "b": -0.025, "c": 0.033}, "volume_above_measured_percent": -0.5, "vCPU_hours": 0.64, "longest_run": "Our DFT code, r²SCAN+D3 single point (24 atoms, 3×3×3 k-mesh, spin-polarised): 97 s on 4 vCPUs (AMD EPYC)"}, {"method": "r²SCAN+D4", "program": "our DFT code", "values": {"volume": 22.72, "a": 7.601, "b": 8.128, "c": 8.824}, "minus_measured": {"volume": 0.28, "a": -0.033, "b": 0.052, "c": 0.087}, "volume_above_measured_percent": 1.2, "vCPU_hours": 0.88, "longest_run": "Our DFT code, r²SCAN+D4 relaxation (24 atoms, 3×3×3 k-mesh, 7 steps): 76 s on 16 vCPUs (AMD EPYC)"}, {"method": "r²SCAN+rVV10", "program": "our DFT code", "values": {"volume": 22.38, "a": 7.597, "b": 8.057, "c": 8.775}, "minus_measured": {"volume": -0.06, "a": -0.037, "b": -0.019, "c": 0.038}, "volume_above_measured_percent": -0.3, "vCPU_hours": 1.1, "longest_run": "Our DFT code, r²SCAN+rVV10 relaxation (24 atoms, 3×3×3 k-mesh, 8 steps): 1.8 min on 16 vCPUs (AMD EPYC)"}, {"method": "r²SCAN-L", "program": "VASP 6.6.1", "values": {"volume": 23.22, "a": 7.632, "b": 8.15, "c": 8.96}, "minus_measured": {"volume": 0.78, "a": -0.002, "b": 0.074, "c": 0.223}, "volume_above_measured_percent": 3.5}, {"method": "SCAN", "program": "VASP 6.6.1", "values": {"volume": 22.96, "a": 7.599, "b": 8.131, "c": 8.919}, "minus_measured": {"volume": 0.52, "a": -0.035, "b": 0.055, "c": 0.182}, "volume_above_measured_percent": 2.3}], "hybrid functionals": [{"method": "B3LYP", "program": "our DFT code", "values": {"volume": 25.95, "a": 7.754, "b": 8.538, "c": 9.409}, "minus_measured": {"volume": 3.51, "a": 0.12, "b": 0.462, "c": 0.672}, "volume_above_measured_percent": 15.6, "vCPU_hours": 11, "longest_run": "Our DFT code, B3LYP relaxation (24 atoms, 3×3×3 k-mesh, 8 steps): 23 min on 16 vCPUs (AMD EPYC)"}, {"method": "HSE06", "program": "our DFT code", "values": {"volume": 23.53, "a": 7.641, "b": 8.186, "c": 9.028}, "minus_measured": {"volume": 1.09, "a": 0.007, "b": 0.11, "c": 0.291}, "volume_above_measured_percent": 4.8, "vCPU_hours": 8.6, "longest_run": "Our DFT code, HSE06 relaxation (24 atoms, 3×3×3 k-mesh, 6 steps): 14 min on 16 vCPUs (AMD EPYC)"}, {"method": "HSE06+D3", "program": "our DFT code", "values": {"volume": 21.42, "a": 7.582, "b": 7.939, "c": 8.538}, "minus_measured": {"volume": -1.02, "a": -0.052, "b": -0.137, "c": -0.199}, "volume_above_measured_percent": -4.6, "vCPU_hours": 9.2, "longest_run": "Our DFT code, HSE06+D3 relaxation (24 atoms, 3×3×3 k-mesh, 8 steps): 19 min on 16 vCPUs (AMD EPYC)"}, {"method": "HSEsol", "program": "our DFT code", "values": {"volume": 22.22, "a": 7.559, "b": 8.02, "c": 8.797}, "minus_measured": {"volume": -0.22, "a": -0.075, "b": -0.056, "c": 0.06}, "volume_above_measured_percent": -1.0, "vCPU_hours": 10, "longest_run": "Our DFT code, HSEsol relaxation (24 atoms, 3×3×3 k-mesh, 6 steps): 17 min on 16 vCPUs (AMD EPYC)"}, {"method": "PBE0", "program": "our DFT code", "values": {"volume": 23.49, "a": 7.636, "b": 8.177, "c": 9.029}, "minus_measured": {"volume": 1.05, "a": 0.002, "b": 0.101, "c": 0.292}, "volume_above_measured_percent": 4.7, "vCPU_hours": 10, "longest_run": "Our DFT code, PBE0 relaxation (24 atoms, 3×3×3 k-mesh, 6 steps): 22 min on 16 vCPUs (AMD EPYC)"}, {"method": "r²SCAN0", "program": "our DFT code", "values": {"volume": 23.2, "a": 7.59, "b": 8.166, "c": 8.984}, "minus_measured": {"volume": 0.76, "a": -0.044, "b": 0.09, "c": 0.247}, "volume_above_measured_percent": 3.4, "vCPU_hours": 9.6, "longest_run": "Our DFT code, r²SCAN0 relaxation (24 atoms, 3×3×3 k-mesh, 6 steps): 19 min on 16 vCPUs (AMD EPYC)"}, {"method": "r²SCANh", "program": "our DFT code", "values": {"volume": 23.12, "a": 7.605, "b": 8.147, "c": 8.957}, "minus_measured": {"volume": 0.68, "a": -0.029, "b": 0.071, "c": 0.22}, "volume_above_measured_percent": 3.0, "vCPU_hours": 6.7, "longest_run": "Our DFT code, r²SCANh relaxation (24 atoms, 3×3×3 k-mesh, 4 steps): 8.8 min on 16 vCPUs (AMD EPYC)"}]}}